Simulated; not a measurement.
{"formula": "TmTe", "space_group": "Fm-3m", "property": "magnetic order and moments", "units": {}, "notes": ["A real order can be non-collinear, or repeat over a longer distance than any of the few arrangements that are calculated.", "A calculated order is given here only by its sort, so an antiferromagnetic one may have another pattern than the measured one.", "The measured volume is a single paper's, mostly at room temperature, and other papers' can differ from it by 1 or 2%.", "The starting structure is a measured one from the Crystallography Open Database, with 2 atoms in the primitive cell.", "Our PAW files hold the 4f electrons of Tm in the core, as those of a trivalent ion, so its 4f moments and levels are left out unless a method treats that shell by name. The crystal may really hold Tm²⁺, and values for the trivalent ion would then be far off through no fault of the functionals.", "A method without structure_from relaxed the crystal itself. Its time sums all of its runs on this crystal, with any search of magnetic orders. A method with structure_from starts from that ground state, whose runs its time leaves out, and so does one with relaxed_again_from, which then relaxes the crystal by its own method. Runs on elements and free atoms, which many crystals share, are mostly left out too. Machines differ, so like runs' times can differ severalfold. K-points are counted before symmetry."], "measured": [{"quantity": "magnetic order", "value": "antiferromagnetic", "conditions": "in a type-II pattern", "source": "quoted by Min et al., arXiv:2406.02408, 2024", "remark": "The calculation holds the 4f electrons of Tm in the core, and so leaves out their moments."}], "calculated": {"the local density approximation": [], "GGAs": [], "GGAs with dispersion forces": [], "meta-GGAs": [], "hybrid functionals": []}, "without_a_value": [{"methods": ["HSE06 in VASP"], "why": "Our set-up doesn't run it."}, {"methods": ["r²SCAN in ABINIT"], "why": "Our set-up doesn't run it."}, {"methods": ["r²SCAN-L in VASP"], "why": "Our set-up doesn't run it."}]}